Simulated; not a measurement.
{"formula": "Y", "space_group": "P6_3/mmc", "property": "thermal expansion", "units": {"linear thermal expansion": "10⁻⁶/K"}, "notes": ["The starting structure is a measured one from the Crystallography Open Database, with 2 atoms in the primitive cell.", "Each ground state has the lowest of a few collinear magnetic orders, which needn't be the real crystal's.", "A method without structure_from relaxed the crystal itself. Its time sums all of its runs on this crystal, with any search of magnetic orders. A method with structure_from starts from that ground state, whose runs its time leaves out, and so does one with relaxed_again_from, which then relaxes the crystal by its own method. Runs on elements and free atoms, which many crystals share, are mostly left out too. Machines differ, so like runs' times can differ severalfold. K-points are counted before symmetry."], "measured": [{"quantity": "linear thermal expansion", "value": 10.6, "conditions": "at room temperature, on a polycrystal", "source": "quoted by Wikipedia"}, {"quantity": "Grüneisen parameter", "value": 1, "conditions": "from expansion, compressibility and heat capacity", "source": "assessed by Murali et al., arXiv:1504.03537, 2015"}], "calculated": {"learned potentials": [{"method": "PET-OMat, quasi-harmonic to first order, on a structure that the potential relaxed and DFT didn't, at 300 K", "program": "the learned potential PET-OMat", "relaxed_again_from": "r²SCAN", "calculation": "quasi-harmonic phonons in a learned potential", "qualified_as": {"linear thermal expansion": "a mean over directions"}, "notes": ["The axes are those of its cell in P6_3/mmc, with a = 3.65 and c = 5.67 Å. The values along them are very unsure: the length of our pulls alone can part two equivalent directions by 10 × 10⁻⁶/K, as it did when hcp Zr was treated as orthorhombic. It leaves out electrons, spins, defects, melting and other changes of phase, and any anharmonicity beyond the modes' shift with strain.", "This first-order formula was chosen here over the full quasi-harmonic one because it matched measured expansions better, and this crystal may have been among those compared."], "values": {"linear thermal expansion": 7.69, "Grüneisen parameter": 0.65}, "minus_measured": {"linear thermal expansion": -2.91, "Grüneisen parameter": -0.35}, "vCPU_hours": 0.034, "longest_run": "The learned potential PET-OMat, relaxation, and quasi-harmonic phonons in supercells (2-atom unit cell): 22 s on 4 vCPUs (AMD EPYC)"}], "GGAs": [{"method": "PBEsol, quasi-harmonic to first order, at 300 K, on the crystal relaxed again in that", "program": "The DFT code; the learned potential PET-OMAD; the learned potential PET-MAD; the learned potential PET-OMat", "relaxed_again_from": "r²SCAN", "calculation": "quasi-harmonic phonons", "qualified_as": {"linear thermal expansion": "a mean over directions"}, "notes": ["Learned potentials only chose its wavevectors and screened its stability.", "This first-order formula was chosen here over the full quasi-harmonic one because it matched measured expansions better, and this crystal may have been among those compared."], "values": {"linear thermal expansion": 7.1, "Grüneisen parameter": 0.659}, "minus_measured": {"linear thermal expansion": -3.5, "Grüneisen parameter": -0.341}, "vCPU_hours": 0.3, "longest_run": "PBEsol single point (8 atoms, 126 k-points): 16 s on 4 vCPUs (AMD EPYC)"}], "meta-GGAs": [{"method": "r²SCAN, quasi-harmonic to first order, at 300 K", "program": "The DFT code; the learned potential PET-OMat", "structure_from": "r²SCAN", "calculation": "quasi-harmonic phonons", "magnetic_order_of_its_ground_state": "ferromagnetic", "qualified_as": {"linear thermal expansion": "a mean over directions"}, "notes": ["Learned potentials only chose its wavevectors and screened its stability.", "This first-order formula was chosen here over the full quasi-harmonic one because it matched measured expansions better, and this crystal may have been among those compared."], "values": {"linear thermal expansion": 8.61, "Grüneisen parameter": 0.862}, "minus_measured": {"linear thermal expansion": -1.99, "Grüneisen parameter": -0.138}, "vCPU_hours": 3.3, "longest_run": "r²SCAN single point (8 atoms, 120 k-points, spin-polarised): 88 s on 16 vCPUs (Intel Xeon)"}]}, "without_a_value": [{"methods": ["quasi-harmonic phonons in a learned potential (potential: PET-MAD), on r²SCAN"], "why": "Our set-up doesn't run it: PET-MAD learned from calculations without spin."}, {"methods": ["quasi-harmonic phonons in a learned potential (potential: PET-OMAD), on r²SCAN"], "why": "Our set-up doesn't run it: PET-OMAD learned from calculations without spin."}]}